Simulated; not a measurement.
{"formula": "NbC", "space_group": "Fm-3m", "property": "sound and Debye temperature", "units": {"Debye temperature": "K"}, "notes": ["The starting structure is a measured one from the Crystallography Open Database, with 2 atoms in the primitive cell.", "Each ground state has the lowest of a few collinear magnetic orders, which needn't be the real crystal's.", "A method without structure_from relaxed the crystal itself. Its time sums all of its runs on this crystal, with any search of magnetic orders. A method with structure_from starts from that ground state, whose runs its time leaves out, and so does one with relaxed_again_from, which then relaxes the crystal by its own method. Runs on elements and free atoms, which many crystals share, are mostly left out too. Machines differ, so like runs' times can differ severalfold. K-points are counted before symmetry."], "caution": "Some of these results are doubtful; see the notes after them.", "measured": [{"quantity": "Debye temperature", "value": 790, "conditions": "from the low-temperature heat capacity, on a pressed powder", "source": "Shang et al., arXiv:2006.02321, 2020"}], "calculated": {"the local density approximation": [{"method": "LDA, from the elastic constants", "program": "our DFT code", "structure_from": "LDA", "calculation": "Christoffel's equation for sound", "values": {"Debye temperature": 782}, "minus_measured": {"Debye temperature": -8}, "vCPU_hours": 0.067, "longest_run": "Our DFT code, LDA relaxation in a fixed cell for the elastic constants (2 atoms, 26×26×26 k-mesh, 1 step): 12 s on 16 vCPUs (Intel Xeon)"}], "GGAs": [{"method": "AM05, from the elastic constants", "program": "VASP 6.6.1", "structure_from": "AM05", "calculation": "Christoffel's equation for sound", "values": {"Debye temperature": 774}, "minus_measured": {"Debye temperature": -16}}, {"method": "BLYP, from the elastic constants", "program": "our DFT code", "structure_from": "BLYP", "calculation": "Christoffel's equation for sound", "values": {"Debye temperature": 724}, "minus_measured": {"Debye temperature": -66}, "vCPU_hours": 0.071, "longest_run": "Our DFT code, BLYP relaxation in a fixed cell for the elastic constants (2 atoms, 25×25×25 k-mesh, 1 step): 9 s on 16 vCPUs (Intel Xeon)"}, {"method": "PBE, from the elastic constants", "program": "our DFT code", "structure_from": "PBE", "calculation": "Christoffel's equation for sound", "values": {"Debye temperature": 753}, "minus_measured": {"Debye temperature": -37}, "vCPU_hours": 0.071, "longest_run": "Our DFT code, PBE relaxation in a fixed cell for the elastic constants (2 atoms, 26×26×26 k-mesh, 1 step): 12 s on 16 vCPUs (Intel Xeon)"}, {"method": "PBEsol, from the elastic constants", "program": "our DFT code", "structure_from": "PBEsol", "calculation": "Christoffel's equation for sound", "values": {"Debye temperature": 771}, "minus_measured": {"Debye temperature": -19}, "vCPU_hours": 0.04, "longest_run": "Our DFT code, PBEsol relaxation in a fixed cell for the elastic constants (2 atoms, 26×26×26 k-mesh, 1 step): 7 s on 16 vCPUs (Intel Xeon)"}, {"method": "revPBE, from the elastic constants", "program": "our DFT code", "structure_from": "revPBE", "calculation": "Christoffel's equation for sound", "values": {"Debye temperature": 746}, "minus_measured": {"Debye temperature": -44}, "vCPU_hours": 0.022, "longest_run": "Our DFT code, revPBE relaxation in a fixed cell for the elastic constants (2 atoms, 26×26×26 k-mesh, 1 step): 3 s on 16 vCPUs (AMD EPYC)"}, {"method": "RPBE, from the elastic constants", "program": "our DFT code", "structure_from": "RPBE", "calculation": "Christoffel's equation for sound", "values": {"Debye temperature": 743}, "minus_measured": {"Debye temperature": -47}, "vCPU_hours": 0.027, "longest_run": "Our DFT code, RPBE relaxation in a fixed cell for the elastic constants (2 atoms, 26×26×26 k-mesh, 1 step): 3 s on 16 vCPUs (AMD EPYC)"}], "GGAs with dispersion forces": [{"method": "BEEF-vdW, from the elastic constants", "program": "VASP 6.6.1", "structure_from": "BEEF-vdW", "calculation": "Christoffel's equation for sound", "values": {"Debye temperature": 750}, "minus_measured": {"Debye temperature": -40}}, {"method": "optB86b-vdW, from the elastic constants", "program": "VASP 6.6.1", "structure_from": "optB86b-vdW", "calculation": "Christoffel's equation for sound", "values": {"Debye temperature": 760}, "minus_measured": {"Debye temperature": -30}}, {"method": "optB88-vdW, from the elastic constants", "program": "VASP 6.6.1", "structure_from": "optB88-vdW", "calculation": "Christoffel's equation for sound", "values": {"Debye temperature": 750}, "minus_measured": {"Debye temperature": -40}}, {"method": "PBE+D3, from the elastic constants", "program": "our DFT code", "structure_from": "PBE+D3", "calculation": "Christoffel's equation for sound", "values": {"Debye temperature": 772}, "minus_measured": {"Debye temperature": -18}, "vCPU_hours": 0.044, "longest_run": "Our DFT code, PBE+D3 relaxation in a fixed cell for the elastic constants (2 atoms, 26×26×26 k-mesh, 1 step): 7 s on 16 vCPUs (Intel Xeon)"}, {"method": "rev-vdW-DF2, from the elastic constants", "program": "VASP 6.6.1", "structure_from": "rev-vdW-DF2", "calculation": "Christoffel's equation for sound", "values": {"Debye temperature": 760}, "minus_measured": {"Debye temperature": -30}}, {"method": "revPBE+D3, from the elastic constants", "program": "our DFT code", "structure_from": "revPBE+D3", "calculation": "Christoffel's equation for sound", "values": {"Debye temperature": 781}, "minus_measured": {"Debye temperature": -9}, "vCPU_hours": 0.053, "longest_run": "Our DFT code, revPBE+D3 relaxation in a fixed cell for the elastic constants (2 atoms, 26×26×26 k-mesh, 1 step): 8 s on 16 vCPUs (Intel Xeon)"}, {"method": "rVV10, from the elastic constants", "program": "VASP 6.6.1", "structure_from": "rVV10", "calculation": "Christoffel's equation for sound", "values": {"Debye temperature": 736}, "minus_measured": {"Debye temperature": -54}}, {"method": "vdW-DF-cx, from the elastic constants", "program": "VASP 6.6.1", "structure_from": "vdW-DF-cx", "calculation": "Christoffel's equation for sound", "values": {"Debye temperature": 766}, "minus_measured": {"Debye temperature": -24}}, {"method": "vdW-DF2, from the elastic constants", "program": "VASP 6.6.1", "structure_from": "vdW-DF2", "calculation": "Christoffel's equation for sound", "values": {"Debye temperature": 706}, "minus_measured": {"Debye temperature": -84}}, {"method": "vdW-DF3-opt2, from the elastic constants", "program": "VASP 6.6.1", "structure_from": "vdW-DF3-opt2", "calculation": "Christoffel's equation for sound", "values": {"Debye temperature": 762}, "minus_measured": {"Debye temperature": -28}}], "meta-GGAs": [{"method": "LAK, from the elastic constants", "program": "VASP 6.6.1", "structure_from": "LAK", "calculation": "Christoffel's equation for sound", "values": {"Debye temperature": 767}, "minus_measured": {"Debye temperature": -23}}, {"method": "MS2, from the elastic constants", "program": "VASP 6.6.1", "structure_from": "MS2", "calculation": "Christoffel's equation for sound", "values": {"Debye temperature": 775}, "minus_measured": {"Debye temperature": -15}}, {"method": "OFR2, from the elastic constants", "program": "VASP 6.6.1", "structure_from": "OFR2", "calculation": "Christoffel's equation for sound", "values": {"Debye temperature": 760}, "minus_measured": {"Debye temperature": -30}}, {"method": "revTPSS, from the elastic constants", "program": "VASP 6.6.1", "structure_from": "revTPSS", "calculation": "Christoffel's equation for sound", "values": {"Debye temperature": 767}, "minus_measured": {"Debye temperature": -23}}, {"method": "r²SCAN+D3, from the elastic constants", "program": "our DFT code", "structure_from": "r²SCAN+D3", "calculation": "Christoffel's equation for sound", "values": {"Debye temperature": 780}, "minus_measured": {"Debye temperature": -10}, "vCPU_hours": 0.067, "longest_run": "Our DFT code, r²SCAN+D3 relaxation in a fixed cell for the elastic constants (2 atoms, 26×26×26 k-mesh, 1 step): 8 s on 16 vCPUs (AMD EPYC)"}, {"method": "r²SCAN+D4, from the elastic constants", "program": "our DFT code", "structure_from": "r²SCAN+D4", "calculation": "Christoffel's equation for sound", "values": {"Debye temperature": 776}, "minus_measured": {"Debye temperature": -14}, "vCPU_hours": 0.13, "longest_run": "Our DFT code, r²SCAN+D4 relaxation in a fixed cell for the elastic constants (2 atoms, 26×26×26 k-mesh, 1 step): 20 s on 16 vCPUs (Intel Xeon)"}, {"method": "r²SCAN+rVV10, from the elastic constants", "program": "our DFT code", "structure_from": "r²SCAN+rVV10", "calculation": "Christoffel's equation for sound", "values": {"Debye temperature": 775}, "minus_measured": {"Debye temperature": -15}, "vCPU_hours": 0.049, "longest_run": "Our DFT code, r²SCAN+rVV10 relaxation in a fixed cell for the elastic constants (2 atoms, 26×26×26 k-mesh, 1 step): 6 s on 16 vCPUs (AMD EPYC)"}, {"method": "r²SCAN, from the elastic constants", "program": "our DFT code", "structure_from": "r²SCAN", "calculation": "Christoffel's equation for sound", "values": {"Debye temperature": 771}, "minus_measured": {"Debye temperature": -19}, "vCPU_hours": 0.066, "longest_run": "Our DFT code, r²SCAN relaxation in a fixed cell for the elastic constants (2 atoms, 26×26×26 k-mesh, 1 step): 37 s on 4 vCPUs (Intel Xeon 6975P-C)"}, {"method": "r²SCAN, from the elastic constants", "program": "VASP 6.6.1", "structure_from": "r²SCAN", "calculation": "Christoffel's equation for sound", "values": {"Debye temperature": 771}, "minus_measured": {"Debye temperature": -19}}, {"method": "SCAN, from the elastic constants", "program": "VASP 6.6.1", "structure_from": "SCAN", "calculation": "Christoffel's equation for sound", "values": {"Debye temperature": 773}, "minus_measured": {"Debye temperature": -17}}], "hybrid functionals": [{"method": "HSE06+D3, from the polycrystal's moduli", "program": "our DFT code", "structure_from": "HSE06+D3", "calculation": "small strains in HSE06", "notes": ["Our DFT code strained the relaxed crystal in HSE06+D3. Its stresses are corrected for a coarse k-mesh by runs of r²SCAN+rVV10."], "caution": "Some of these results are doubtful; see the notes after them.", "values": {"Debye temperature": 830}, "minus_measured": {"Debye temperature": 40}, "vCPU_hours": 1.9, "longest_run": "Our DFT code, HSE06+D3 single point for the elastic constants (2 atoms, 14×14×14 k-mesh): 2.4 min on 16 vCPUs (AMD EPYC)", "notes_on_the_results": {"notes": ["With 2,744 k-points on the coarse mesh in place of 2,000, the bulk and shear moduli are 353 and 249 GPa, and single strains' stiffnesses move by up to 2%."]}}, {"method": "HSE06, from the polycrystal's moduli", "program": "our DFT code", "structure_from": "HSE06", "calculation": "small strains in HSE06", "notes": ["Our DFT code strained the relaxed crystal in HSE06. Its stresses are corrected for a coarse k-mesh by runs of r²SCAN."], "caution": "Some of these results are doubtful; see the notes after them.", "values": {"Debye temperature": 805}, "minus_measured": {"Debye temperature": 15}, "vCPU_hours": 2.3, "longest_run": "Our DFT code, HSE06 relaxation in a fixed cell for the elastic constants (2 atoms, 2,000 k-points, 1 step): 4.1 min on 16 vCPUs (Intel Xeon)", "notes_on_the_results": {"notes": ["With 2,744 k-points on the coarse mesh in place of 2,000, the bulk and shear moduli are 332 and 232 GPa, and single strains' stiffnesses move by up to 2%."]}}, {"method": "HSEsol, from the polycrystal's moduli", "program": "our DFT code", "structure_from": "HSEsol", "calculation": "small strains in a hybrid", "notes": ["Our DFT code strained the relaxed crystal in HSEsol. Its stresses are corrected for a coarse k-mesh by runs of r²SCAN."], "caution": "Some of these results are doubtful; see the notes after them.", "values": {"Debye temperature": 816}, "minus_measured": {"Debye temperature": 26}, "vCPU_hours": 1.1, "longest_run": "Our DFT code, HSEsol single point for the elastic constants (2 atoms, 14×14×14 k-mesh): 60 s on 16 vCPUs (Intel Xeon)", "notes_on_the_results": {"notes": ["With 2,744 k-points on the coarse mesh in place of 2,000, the bulk and shear moduli are 345 and 240 GPa, and single strains' stiffnesses move by up to 2%."]}}, {"method": "PBE0, from the polycrystal's moduli", "program": "our DFT code", "structure_from": "PBE0", "calculation": "small strains in a hybrid", "notes": ["Our DFT code strained the relaxed crystal in PBE0. Its stresses are corrected for a coarse k-mesh by runs of r²SCAN.", "With unscreened exchange a metal's shear constants may be further off."], "caution": "Some of these results are doubtful; see the notes after them.", "values": {"Debye temperature": 808}, "minus_measured": {"Debye temperature": 18}, "vCPU_hours": 1.1, "longest_run": "Our DFT code, PBE0 single point for the elastic constants (2 atoms, 14×14×14 k-mesh): 75 s on 16 vCPUs (AMD EPYC)", "notes_on_the_results": {"notes": ["With 2,744 k-points on the coarse mesh in place of 2,000, the bulk and shear moduli are 333 and 233 GPa, and single strains' stiffnesses move by up to 6%."]}}, {"method": "r²SCANh, from the polycrystal's moduli", "program": "our DFT code", "structure_from": "r²SCANh", "calculation": "small strains in a hybrid", "notes": ["Our DFT code strained the relaxed crystal in r²SCANh. Its stresses are corrected for a coarse k-mesh by runs of r²SCAN.", "With unscreened exchange a metal's shear constants may be further off."], "caution": "Some of these results are doubtful; see the notes after them.", "values": {"Debye temperature": 792}, "minus_measured": {"Debye temperature": 2}, "vCPU_hours": 1.5, "longest_run": "Our DFT code, r²SCANh single point for the elastic constants (2 atoms, 14×14×14 k-mesh): 95 s on 16 vCPUs (Intel Xeon)", "notes_on_the_results": {"notes": ["With 2,744 k-points on the coarse mesh in place of 2,000, the bulk and shear moduli are 323 and 224 GPa, and single strains' stiffnesses move by up to 2%."]}}]}, "without_a_value": [{"methods": ["small strains in a hybrid, on B3LYP in our DFT code"], "why": "It ran, and gave no value of this that we count. Its report says: There are no reliable elastic constants in B3LYP. A strained cell lies 1.6 meV per atom lower than it would if its stress were linear in the strain, so the stresses give no reliable elastic constants. That can happen where a strain lets an open shell's orbitals or spins settle into another state, or where the crystal is near an instability."}], "notes_on_the_results": {"notes_on_several_methods": [{"methods": ["HSE06+D3, from the polycrystal's moduli", "HSE06, from the polycrystal's moduli", "HSEsol, from the polycrystal's moduli", "PBE0, from the polycrystal's moduli", "r²SCAN0, from the polycrystal's moduli", "r²SCANh, from the polycrystal's moduli"], "note": "r²SCAN has next to no gap there, so that correction is rough."}]}}